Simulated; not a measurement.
{"formula": "ScCl3", "space_group": "R-3", "property": "cell", "units": {"volume": "Å³ per atom", "a": "Å", "c": "Å"}, "notes": ["The measured volume is a single paper's, mostly at room temperature, and other papers' can differ from it by 1 or 2%.", "A calculated cell leaves out zero-point and thermal expansion, unless its method names them.", "The starting structure is a measured one from the Crystallography Open Database, with 8 atoms in the primitive cell.", "A method without structure_from relaxed the crystal itself. Its time sums all of its runs on this crystal, with any search of magnetic orders. A method with structure_from starts from that ground state, whose runs its time leaves out, and so does one with relaxed_again_from, which then relaxes the crystal by its own method. Runs on elements and free atoms, which many crystals share, are mostly left out too. Machines differ, so like runs' times can differ severalfold. K-points are counted before symmetry."], "notes_on_several_methods": [{"methods": ["MACE-MPA-0 (a learned potential that was trained on PBE), at its own relaxed structure and not DFT's", "PET-MAD (a learned potential that was trained on r²SCAN), at its own relaxed structure and not DFT's", "PET-OMat (a learned potential that was trained on PBE), at its own relaxed structure and not DFT's", "PET-OMATPES (a learned potential that was trained on r²SCAN), at its own relaxed structure and not DFT's"], "note": "If its parts are held together only weakly, the volume can be far off, since the energy then changes little with the gaps between them and no potential has dispersion."}], "caution": "Some of these results are doubtful; see the notes after them.", "measured": [{"quantity": "volume", "value": 26.11, "conditions": "at 293 K", "source": "Acta Chemica Scandinavica, 1994; COD 1558410"}, {"quantity": "a", "value": 6.378, "conditions": "at 293 K", "source": "Acta Chemica Scandinavica, 1994; COD 1558410"}, {"quantity": "c", "value": 17.79, "conditions": "at 293 K", "source": "Acta Chemica Scandinavica, 1994; COD 1558410"}], "calculated": {"learned potentials": [{"method": "MACE-MPA-0 (a learned potential that was trained on PBE), at its own relaxed structure and not DFT's", "program": "UPET 0.3.1; MACE 0.3.16; ASE 3.30", "calculation": "a look by learned potentials", "values": {"volume": 30.01}, "minus_measured": {"volume": 3.9}, "vCPU_hours": 0.2, "longest_run": "The learned potentials MACE-MPA-0, PET-MAD, PET-OMat and PET-OMATPES, relaxation in each (4 atoms): 31 s on 4 vCPUs (AMD EPYC)", "time_is_shared_with": ["PET-MAD", "PET-OMATPES", "PET-OMat"]}, {"method": "PET-MAD (a learned potential that was trained on r²SCAN), at its own relaxed structure and not DFT's", "program": "UPET 0.3.1; MACE 0.3.16; ASE 3.30", "calculation": "a look by learned potentials", "values": {"volume": 27.15}, "minus_measured": {"volume": 1.04}, "vCPU_hours": 0.2, "longest_run": "The learned potentials MACE-MPA-0, PET-MAD, PET-OMat and PET-OMATPES, relaxation in each (4 atoms): 31 s on 4 vCPUs (AMD EPYC)", "time_is_shared_with": ["PET-OMATPES", "PET-OMat", "MACE-MPA-0"]}, {"method": "PET-OMat (a learned potential that was trained on PBE), at its own relaxed structure and not DFT's", "program": "UPET 0.3.1; MACE 0.3.16; ASE 3.30", "calculation": "a look by learned potentials", "values": {"volume": 30.48}, "minus_measured": {"volume": 4.37}, "vCPU_hours": 0.2, "longest_run": "The learned potentials MACE-MPA-0, PET-MAD, PET-OMat and PET-OMATPES, relaxation in each (4 atoms): 31 s on 4 vCPUs (AMD EPYC)", "time_is_shared_with": ["PET-MAD", "PET-OMATPES", "MACE-MPA-0"]}, {"method": "PET-OMATPES (a learned potential that was trained on r²SCAN), at its own relaxed structure and not DFT's", "program": "UPET 0.3.1; MACE 0.3.16; ASE 3.30", "calculation": "a look by learned potentials", "values": {"volume": 27.59}, "minus_measured": {"volume": 1.48}, "vCPU_hours": 0.2, "longest_run": "The learned potentials MACE-MPA-0, PET-MAD, PET-OMat and PET-OMATPES, relaxation in each (4 atoms): 31 s on 4 vCPUs (AMD EPYC)", "time_is_shared_with": ["PET-MAD", "PET-OMat", "MACE-MPA-0"]}], "the local density approximation": [{"method": "LDA", "program": "our DFT code", "values": {"volume": 23.79, "a": 6.222, "c": 17.026}, "minus_measured": {"volume": -2.32, "a": -0.156, "c": -0.764}, "volume_above_measured_percent": -8.9, "vCPU_hours": 0.058, "longest_run": "Our DFT code, LDA relaxation (8 atoms, 4×4×4 k-mesh, 7 steps): 19 s on 4 vCPUs (Intel Xeon)"}], "GGAs": [{"method": "AM05", "program": "VASP 6.6.1", "caution": "Some of these results are doubtful; see the notes after them.", "values": {"volume": 42.1}, "minus_measured": {"volume": 15.99}, "volume_above_measured_percent": 61.2}, {"method": "BLYP", "program": "our DFT code", "caution": "Some of these results are doubtful; see the notes after them.", "values": {"volume": 50.47}, "minus_measured": {"volume": 24.36}, "volume_above_measured_percent": 93.3, "vCPU_hours": 0.13, "longest_run": "Our DFT code, BLYP relaxation (8 atoms, 50 k-points, 29 steps): 56 s on 4 vCPUs (Intel Xeon)"}, {"method": "PBE", "program": "VASP 6.6.1", "values": {"volume": 30.98, "a": 6.488, "c": 20.394}, "minus_measured": {"volume": 4.87, "a": 0.11, "c": 2.604}, "volume_above_measured_percent": 18.6}, {"method": "PBE", "program": "our DFT code", "values": {"volume": 31.0, "a": 6.489, "c": 20.397}, "minus_measured": {"volume": 4.89, "a": 0.111, "c": 2.607}, "volume_above_measured_percent": 18.7, "vCPU_hours": 0.072, "longest_run": "Our DFT code, PBE relaxation (8 atoms, 50 k-points, 9 steps): 23 s on 4 vCPUs (Intel Xeon)"}, {"method": "PBEsol", "program": "our DFT code", "values": {"volume": 27.59, "a": 6.361, "c": 18.898}, "minus_measured": {"volume": 1.48, "a": -0.017, "c": 1.108}, "volume_above_measured_percent": 5.7, "vCPU_hours": 0.084, "longest_run": "Our DFT code, PBEsol relaxation (8 atoms, 50 k-points, 8 steps): 19 s on 4 vCPUs (Intel Xeon)"}, {"method": "PBEsol", "program": "VASP 6.6.1", "values": {"volume": 27.51, "a": 6.36, "c": 18.847}, "minus_measured": {"volume": 1.4, "a": -0.018, "c": 1.057}, "volume_above_measured_percent": 5.3}, {"method": "revPBE", "program": "our DFT code", "caution": "Some of these results are doubtful; see the notes after them.", "values": {"volume": 37.56, "a": 6.597, "c": 23.916}, "minus_measured": {"volume": 11.45, "a": 0.219, "c": 6.126}, "volume_above_measured_percent": 43.8, "vCPU_hours": 0.082, "longest_run": "Our DFT code, revPBE relaxation (8 atoms, 50 k-points, 12 steps): 26 s on 4 vCPUs (Intel Xeon)"}, {"method": "RPBE", "program": "our DFT code", "caution": "Some of these results are doubtful; see the notes after them.", "values": {"volume": 34.39, "a": 6.617, "c": 21.768}, "minus_measured": {"volume": 8.28, "a": 0.239, "c": 3.978}, "volume_above_measured_percent": 31.7, "vCPU_hours": 0.074, "longest_run": "Our DFT code, RPBE relaxation (8 atoms, 50 k-points, 10 steps): 20 s on 4 vCPUs (AMD EPYC)"}], "GGAs with dispersion forces": [{"method": "BEEF-vdW", "program": "VASP 6.6.1", "values": {"volume": 28.17, "a": 6.491, "c": 18.529}, "minus_measured": {"volume": 2.06, "a": 0.113, "c": 0.739}, "volume_above_measured_percent": 7.9}, {"method": "optB86b-vdW", "program": "VASP 6.6.1", "values": {"volume": 25.48, "a": 6.335, "c": 17.593}, "minus_measured": {"volume": -0.63, "a": -0.043, "c": -0.197}, "volume_above_measured_percent": -2.4}, {"method": "optB88-vdW", "program": "VASP 6.6.1", "values": {"volume": 25.59, "a": 6.356, "c": 17.554}, "minus_measured": {"volume": -0.52, "a": -0.022, "c": -0.236}, "volume_above_measured_percent": -2.0}, {"method": "PBE+D3", "program": "our DFT code", "values": {"volume": 25.77, "a": 6.351, "c": 17.708}, "minus_measured": {"volume": -0.34, "a": -0.027, "c": -0.082}, "volume_above_measured_percent": -1.3, "vCPU_hours": 0.069, "longest_run": "Our DFT code, PBE+D3 relaxation (8 atoms, 50 k-points, 7 steps): 19 s on 4 vCPUs (Intel Xeon)"}, {"method": "rev-vdW-DF2", "program": "VASP 6.6.1", "values": {"volume": 25.64, "a": 6.349, "c": 17.624}, "minus_measured": {"volume": -0.47, "a": -0.029, "c": -0.166}, "volume_above_measured_percent": -1.8}, {"method": "revPBE+D3", "program": "our DFT code", "values": {"volume": 25.16, "a": 6.321, "c": 17.451}, "minus_measured": {"volume": -0.95, "a": -0.057, "c": -0.339}, "volume_above_measured_percent": -3.6, "vCPU_hours": 0.07, "longest_run": "Our DFT code, revPBE+D3 relaxation (8 atoms, 50 k-points, 7 steps): 19 s on 4 vCPUs (Intel Xeon)"}, {"method": "rVV10", "program": "VASP 6.6.1", "values": {"volume": 25.62, "a": 6.38, "c": 17.441}, "minus_measured": {"volume": -0.49, "a": 0.002, "c": -0.349}, "volume_above_measured_percent": -1.9}, {"method": "vdW-DF-cx", "program": "VASP 6.6.1", "values": {"volume": 26.13, "a": 6.342, "c": 18.009}, "minus_measured": {"volume": 0.02, "a": -0.036, "c": 0.219}, "volume_above_measured_percent": 0.1}, {"method": "vdW-DF2", "program": "VASP 6.6.1", "values": {"volume": 27.38, "a": 6.509, "c": 17.91}, "minus_measured": {"volume": 1.27, "a": 0.131, "c": 0.12}, "volume_above_measured_percent": 4.9}, {"method": "vdW-DF3-opt2", "program": "VASP 6.6.1", "values": {"volume": 25.17, "a": 6.323, "c": 17.444}, "minus_measured": {"volume": -0.94, "a": -0.055, "c": -0.346}, "volume_above_measured_percent": -3.6}], "meta-GGAs": [{"method": "LAK", "program": "VASP 6.6.1", "values": {"volume": 26.19, "a": 6.427, "c": 17.574}, "minus_measured": {"volume": 0.08, "a": 0.049, "c": -0.216}, "volume_above_measured_percent": 0.3}, {"method": "MS2", "program": "VASP 6.6.1", "values": {"volume": 28.14, "a": 6.429, "c": 18.87}, "minus_measured": {"volume": 2.03, "a": 0.051, "c": 1.08}, "volume_above_measured_percent": 7.8}, {"method": "revTPSS", "program": "VASP 6.6.1", "caution": "Some of these results are doubtful; see the notes after them.", "values": {"volume": 33.24, "a": 6.457, "c": 22.094}, "minus_measured": {"volume": 7.13, "a": 0.079, "c": 4.304}, "volume_above_measured_percent": 27.3}, {"method": "r²SCAN", "program": "our DFT code", "values": {"volume": 27.24, "a": 6.414, "c": 18.35}, "minus_measured": {"volume": 1.13, "a": 0.036, "c": 0.56}, "volume_above_measured_percent": 4.3, "vCPU_hours": 0.061, "longest_run": "Our DFT code, r²SCAN relaxation (8 atoms, 50 k-points, 6 steps): 14 s on 4 vCPUs (AMD EPYC)"}, {"method": "r²SCAN", "program": "VASP 6.6.1", "values": {"volume": 27.18, "a": 6.412, "c": 18.324}, "minus_measured": {"volume": 1.07, "a": 0.034, "c": 0.534}, "volume_above_measured_percent": 4.1}, {"method": "r²SCAN", "program": "ABINIT 10.8.3", "values": {"volume": 27.58, "a": 6.426, "c": 18.508}, "minus_measured": {"volume": 1.47, "a": 0.048, "c": 0.718}, "volume_above_measured_percent": 5.6}, {"method": "r²SCAN+D3", "program": "our DFT code", "values": {"volume": 25.73, "a": 6.355, "c": 17.656}, "minus_measured": {"volume": -0.38, "a": -0.023, "c": -0.134}, "volume_above_measured_percent": -1.5, "vCPU_hours": 0.088, "longest_run": "Our DFT code, r²SCAN+D3 relaxation (8 atoms, 50 k-points, 7 steps): 13 s on 4 vCPUs (AMD EPYC)"}, {"method": "r²SCAN+D4", "program": "our DFT code", "values": {"volume": 26.08, "a": 6.372, "c": 17.803}, "minus_measured": {"volume": -0.03, "a": -0.006, "c": 0.013}, "volume_above_measured_percent": -0.1, "vCPU_hours": 0.073, "longest_run": "Our DFT code, r²SCAN+D4 relaxation (8 atoms, 50 k-points, 6 steps): 19 s on 4 vCPUs (Intel Xeon)"}, {"method": "r²SCAN+rVV10", "program": "our DFT code", "values": {"volume": 25.55, "a": 6.346, "c": 17.579}, "minus_measured": {"volume": -0.56, "a": -0.032, "c": -0.211}, "volume_above_measured_percent": -2.2, "vCPU_hours": 0.073, "longest_run": "Our DFT code, r²SCAN+rVV10 single point with band energies (8 atoms, 4×4×4 k-mesh, bands at 69 k-points): 12 s on 4 vCPUs (AMD EPYC)"}, {"method": "SCAN", "program": "VASP 6.6.1", "values": {"volume": 26.58, "a": 6.387, "c": 18.052}, "minus_measured": {"volume": 0.47, "a": 0.009, "c": 0.262}, "volume_above_measured_percent": 1.8}], "hybrid functionals": [{"method": "B3LYP", "program": "our DFT code", "caution": "Some of these results are doubtful; see the notes after them.", "values": {"volume": 44.7}, "minus_measured": {"volume": 18.59}, "volume_above_measured_percent": 71.2, "vCPU_hours": 0.64, "longest_run": "Our DFT code, B3LYP relaxation (8 atoms, 16 k-points, 18 steps): 91 s on 16 vCPUs (Intel Xeon)"}, {"method": "HSE06", "program": "our DFT code", "values": {"volume": 30.52, "a": 6.457, "c": 20.284}, "minus_measured": {"volume": 4.41, "a": 0.079, "c": 2.494}, "volume_above_measured_percent": 16.9, "vCPU_hours": 0.3, "longest_run": "Our DFT code, HSE06 relaxation (8 atoms, 16 k-points, 10 steps): 26 s on 16 vCPUs (Intel Xeon)"}, {"method": "HSE06", "program": "VASP 6.6.1", "values": {"volume": 31.45, "a": 6.459, "c": 20.892}, "minus_measured": {"volume": 5.34, "a": 0.081, "c": 3.102}, "volume_above_measured_percent": 20.5}, {"method": "HSE06+D3", "program": "our DFT code", "values": {"volume": 25.08, "a": 6.314, "c": 17.434}, "minus_measured": {"volume": -1.03, "a": -0.064, "c": -0.356}, "volume_above_measured_percent": -3.9, "vCPU_hours": 0.22, "longest_run": "Our DFT code, HSE06 single point with band energies (8 atoms, 3×3×3 k-mesh, bands at 4 k-points): 16 s on 16 vCPUs (Intel Xeon)"}, {"method": "HSEsol", "program": "our DFT code", "values": {"volume": 27.76, "a": 6.367, "c": 18.973}, "minus_measured": {"volume": 1.65, "a": -0.011, "c": 1.183}, "volume_above_measured_percent": 6.3, "vCPU_hours": 0.49, "longest_run": "Our DFT code, HSEsol relaxation (8 atoms, 16 k-points, 8 steps): 63 s on 16 vCPUs (Intel Xeon)"}, {"method": "PBE0", "program": "our DFT code", "values": {"volume": 30.49, "a": 6.453, "c": 20.287}, "minus_measured": {"volume": 4.38, "a": 0.075, "c": 2.497}, "volume_above_measured_percent": 16.8, "vCPU_hours": 0.33, "longest_run": "Our DFT code, PBE0 relaxation (8 atoms, 16 k-points, 10 steps): 26 s on 16 vCPUs (AMD EPYC)"}, {"method": "r²SCAN0", "program": "our DFT code", "values": {"volume": 27.3, "a": 6.408, "c": 18.423}, "minus_measured": {"volume": 1.19, "a": 0.03, "c": 0.633}, "volume_above_measured_percent": 4.5, "vCPU_hours": 0.21, "longest_run": "Our DFT code, r²SCAN0 relaxation (8 atoms, 16 k-points, 6 steps): 21 s on 16 vCPUs (Intel Xeon)"}, {"method": "r²SCANh", "program": "our DFT code", "values": {"volume": 27.23, "a": 6.412, "c": 18.357}, "minus_measured": {"volume": 1.12, "a": 0.034, "c": 0.567}, "volume_above_measured_percent": 4.3, "vCPU_hours": 0.29, "longest_run": "Our DFT code, r²SCANh single point with band energies (8 atoms, 25 k-points, bands at 4 k-points): 35 s on 16 vCPUs (Intel Xeon)"}]}, "without_a_value": [{"methods": ["r²SCAN-L in VASP"], "why": "Our set-up doesn't run it."}, {"methods": ["OFR2 in VASP"], "why": "Our set-up doesn't run it."}], "notes_on_the_results": {"notes_on_several_methods": [{"methods": ["AM05", "BLYP", "revPBE", "revTPSS", "B3LYP"], "note": "Its relaxation moved far from the starting structure, so its bonding may differ from the real crystal's."}, {"methods": ["AM05", "BLYP", "revPBE", "RPBE", "revTPSS", "B3LYP", "HSE06 in VASP 6.6.1"], "note": "Its layers, chains or molecules are all but unbound in this functional, so its volume probably depends on where the relaxation stopped."}]}}